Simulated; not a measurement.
{"formula": "Ti2O3", "space_group": "R-3c", "property": "magnetic order and moments", "units": {}, "notes": ["The measured volume is a single paper's, mostly at room temperature, and other papers' can differ from it by 1 or 2%.", "The starting structure is a measured one from the Crystallography Open Database, with 10 atoms in the primitive cell.", "The ground states with a U are in r²SCAN+U (U = 1.4 eV on Ti).", "Each ground state has the lowest of a few collinear magnetic orders, which needn't be the real crystal's.", "A method without structure_from relaxed the crystal itself. Its time sums all of its runs on this crystal, with any search of magnetic orders. A method with structure_from starts from that ground state, whose runs its time leaves out, and so does one with relaxed_again_from, which then relaxes the crystal by its own method. Runs on elements and free atoms, which many crystals share, are mostly left out too. Machines differ, so like runs' times can differ severalfold. K-points are counted before symmetry."], "measured": [{"quantity": "magnetic order", "value": "none", "conditions": "down to 4.2 K, from the magnetic susceptibility, on a single crystal", "source": "Carr and Foner, Journal of Applied Physics, 1960"}], "calculated": {"the local density approximation": [{"method": "LDA, among collinear orders", "program": "our DFT code", "values": {"magnetic order": "none"}, "volume_above_measured_percent": -5.2, "vCPU_hours": 0.14, "longest_run": "Our DFT code, LDA single point (10 atoms, 6×6×6 k-mesh, spin-polarised, light settings): 18 s on 4 vCPUs (Intel Xeon)"}], "GGAs": [{"method": "AM05, among collinear orders", "program": "VASP 6.6.1", "values": {"magnetic order": "none"}, "volume_above_measured_percent": -2.5}, {"method": "BLYP, among collinear orders", "program": "our DFT code", "values": {"magnetic order": "none"}, "volume_above_measured_percent": 3.6, "vCPU_hours": 0.14, "longest_run": "Our DFT code, BLYP relaxation (10 atoms, 432 k-points, 9 steps): 24 s on 4 vCPUs (AMD EPYC)"}, {"method": "PBE, among collinear orders", "program": "VASP 6.6.1", "values": {"magnetic order": "none"}, "volume_above_measured_percent": 0.7}, {"method": "PBE, among collinear orders", "program": "our DFT code", "values": {"magnetic order": "none"}, "volume_above_measured_percent": 0.8, "vCPU_hours": 0.28, "longest_run": "Our DFT code, PBE single point (20 atoms, 108 k-points, spin-polarised, light settings): 46 s on 4 vCPUs (AMD EPYC)"}, {"method": "PBEsol, among collinear orders", "program": "our DFT code", "values": {"magnetic order": "none"}, "volume_above_measured_percent": -2.6, "vCPU_hours": 0.15, "longest_run": "Our DFT code, PBEsol relaxation (10 atoms, 432 k-points, 6 steps): 30 s on 4 vCPUs (AMD EPYC)"}, {"method": "PBEsol, among collinear orders", "program": "VASP 6.6.1", "values": {"magnetic order": "none"}, "volume_above_measured_percent": -2.6}, {"method": "revPBE, among collinear orders", "program": "our DFT code", "values": {"magnetic order": "none"}, "volume_above_measured_percent": 2.5, "vCPU_hours": 0.16, "longest_run": "Our DFT code, revPBE single point (20 atoms, 100 k-points, spin-polarised, light settings): 24 s on 4 vCPUs (AMD EPYC)"}, {"method": "RPBE, among collinear orders", "program": "our DFT code", "values": {"magnetic order": "none"}, "volume_above_measured_percent": 3.2, "vCPU_hours": 0.19, "longest_run": "Our DFT code, RPBE relaxation (10 atoms, 432 k-points, 8 steps): 40 s on 4 vCPUs (AMD EPYC)"}], "GGAs with dispersion forces": [{"method": "BEEF-vdW, among collinear orders", "program": "VASP 6.6.1", "values": {"magnetic order": "none"}, "volume_above_measured_percent": 1.6}, {"method": "optB86b-vdW, among collinear orders", "program": "VASP 6.6.1", "values": {"magnetic order": "none"}, "volume_above_measured_percent": -1.1}, {"method": "optB88-vdW, among collinear orders", "program": "VASP 6.6.1", "values": {"magnetic order": "none"}, "volume_above_measured_percent": -0.1}, {"method": "PBE+D3, among collinear orders", "program": "our DFT code", "values": {"magnetic order": "none"}, "volume_above_measured_percent": -1.4, "vCPU_hours": 0.27, "longest_run": "Our DFT code, PBE+D3 single point (20 atoms, 108 k-points, spin-polarised, light settings): 42 s on 4 vCPUs (AMD EPYC)"}, {"method": "rev-vdW-DF2, among collinear orders", "program": "VASP 6.6.1", "values": {"magnetic order": "none"}, "volume_above_measured_percent": -0.9}, {"method": "revPBE+D3, among collinear orders", "program": "our DFT code", "values": {"magnetic order": "none"}, "volume_above_measured_percent": -1.9, "vCPU_hours": 0.19, "longest_run": "Our DFT code, revPBE+D3 single point (20 atoms, 108 k-points, spin-polarised, light settings): 28 s on 4 vCPUs (Intel Xeon)"}, {"method": "rVV10, among collinear orders", "program": "VASP 6.6.1", "values": {"magnetic order": "none"}, "volume_above_measured_percent": 2.0}, {"method": "vdW-DF-cx, among collinear orders", "program": "VASP 6.6.1", "values": {"magnetic order": "none"}, "volume_above_measured_percent": -2.0}, {"method": "vdW-DF2, among collinear orders", "program": "VASP 6.6.1", "values": {"magnetic order": "none"}, "volume_above_measured_percent": 5.5}, {"method": "vdW-DF3-opt2, among collinear orders", "program": "VASP 6.6.1", "values": {"magnetic order": "none"}, "volume_above_measured_percent": -1.3}], "meta-GGAs": [{"method": "LAK, among collinear orders", "program": "VASP 6.6.1", "qualified_as": {"magnetic order": "undecided"}, "notes": ["The ground state's runs didn't search the filling of the open d or f shell, so a state of lower energy, perhaps with a gap, may have been missed."], "values": {"magnetic order": "antiferromagnetic"}, "volume_above_measured_percent": 1.6}, {"method": "MS2, among collinear orders", "program": "VASP 6.6.1", "values": {"magnetic order": "none"}, "volume_above_measured_percent": -1.3}, {"method": "revTPSS, among collinear orders", "program": "VASP 6.6.1", "values": {"magnetic order": "none"}, "volume_above_measured_percent": -0.7}, {"method": "r²SCAN+D3, among collinear orders", "program": "our DFT code", "values": {"magnetic order": "none"}, "volume_above_measured_percent": -2.2, "vCPU_hours": 0.41, "longest_run": "Our DFT code, r²SCAN+D3 relaxation (10 atoms, 432 k-points, 5 steps): 25 s on 16 vCPUs (AMD EPYC)"}, {"method": "r²SCAN+D4, among collinear orders", "program": "our DFT code", "values": {"magnetic order": "none"}, "volume_above_measured_percent": -1.9, "vCPU_hours": 0.47, "longest_run": "Our DFT code, r²SCAN+D4 single point (10 atoms, 6×6×6 k-mesh, spin-polarised, light settings): 38 s on 4 vCPUs (AMD EPYC)"}, {"method": "r²SCAN+rVV10, among collinear orders", "program": "our DFT code", "values": {"magnetic order": "none"}, "volume_above_measured_percent": -1.9, "vCPU_hours": 0.51, "longest_run": "Our DFT code, r²SCAN+rVV10 single point (10 atoms, 6×6×6 k-mesh, spin-polarised, light settings): 32 s on 4 vCPUs (AMD EPYC)"}, {"method": "r²SCAN, among collinear orders", "program": "our DFT code", "values": {"magnetic order": "none"}, "volume_above_measured_percent": -1.2, "vCPU_hours": 0.43, "longest_run": "Our DFT code, r²SCAN relaxation (10 atoms, 432 k-points, 5 steps): 25 s on 16 vCPUs (AMD EPYC)"}, {"method": "r²SCAN, among collinear orders", "program": "VASP 6.6.1", "values": {"magnetic order": "none"}, "volume_above_measured_percent": -1.3}, {"method": "r²SCAN, among collinear orders", "program": "ABINIT 10.8.3", "values": {"magnetic order": "none"}, "volume_above_measured_percent": -0.8}, {"method": "SCAN, among collinear orders", "program": "VASP 6.6.1", "values": {"magnetic order": "none"}, "volume_above_measured_percent": -1.8}], "functionals with a Hubbard U": [{"method": "r²SCAN+U, among collinear orders", "program": "our DFT code", "qualified_as": {"magnetic order": "undecided"}, "values": {"magnetic order": "antiferromagnetic"}, "volume_above_measured_percent": 3.8, "vCPU_hours": 19, "longest_run": "Our DFT code, r²SCAN+U relaxation (20 atoms, 98 k-points, spin-polarised, 18 steps): 11 min on 16 vCPUs (AMD EPYC)", "notes_on_the_results": {"notes": ["Its relaxed structure has space group C2/c, to within 0.1 Å."]}}], "hybrid functionals": [{"method": "B3LYP, among a few collinear orders from r²SCAN's search", "program": "our DFT code", "qualified_as": {"magnetic order": "its energy against the other sort of order wasn't established"}, "values": {"magnetic order": "antiferromagnetic"}, "volume_above_measured_percent": 3.1, "vCPU_hours": 47, "longest_run": "Our DFT code, B3LYP relaxation (20 atoms, 64 k-points, spin-polarised, 7 steps): 79 min on 16 vCPUs (Intel Xeon)"}, {"method": "HSE06+D3, among a few collinear orders from r²SCAN's search", "program": "our DFT code", "qualified_as": {"magnetic order": "its energy against the other sort of order wasn't established"}, "values": {"magnetic order": "antiferromagnetic"}, "volume_above_measured_percent": -1.9, "vCPU_hours": 21, "longest_run": "Our DFT code, HSE06+D3 relaxation (20 atoms, 64 k-points, spin-polarised, 8 steps): 34 min on 16 vCPUs (AMD EPYC)"}, {"method": "HSE06, among a few collinear orders from r²SCAN's search", "program": "our DFT code", "qualified_as": {"magnetic order": "its energy against the other sort of order wasn't established"}, "values": {"magnetic order": "antiferromagnetic"}, "volume_above_measured_percent": 0.9, "vCPU_hours": 27, "longest_run": "Our DFT code, HSE06 relaxation (20 atoms, 64 k-points, spin-polarised, 7 steps): 30 min on 16 vCPUs (AMD EPYC)"}, {"method": "HSEsol, among a few collinear orders from r²SCAN's search", "program": "our DFT code", "qualified_as": {"magnetic order": "its energy against the other sort of order wasn't established"}, "values": {"magnetic order": "antiferromagnetic"}, "volume_above_measured_percent": -2.1, "vCPU_hours": 18, "longest_run": "Our DFT code, HSEsol relaxation (20 atoms, 64 k-points, spin-polarised, 6 steps): 21 min on 16 vCPUs (AMD EPYC)"}, {"method": "PBE0, among a few collinear orders from r²SCAN's search", "program": "our DFT code", "qualified_as": {"magnetic order": "its energy against the other sort of order wasn't established"}, "values": {"magnetic order": "antiferromagnetic"}, "volume_above_measured_percent": 0.9, "vCPU_hours": 29, "longest_run": "Our DFT code, PBE0 relaxation (20 atoms, 64 k-points, spin-polarised, 6 steps): 41 min on 16 vCPUs (AMD EPYC)"}, {"method": "r²SCAN0, among a few collinear orders from r²SCAN's search", "program": "our DFT code", "qualified_as": {"magnetic order": "its energy against the other sort of order wasn't established"}, "values": {"magnetic order": "antiferromagnetic"}, "volume_above_measured_percent": 1.4, "vCPU_hours": 46, "longest_run": "Our DFT code, r²SCAN0 relaxation (20 atoms, 64 k-points, spin-polarised, 12 steps): 96 min on 16 vCPUs (AMD EPYC)"}, {"method": "r²SCANh, among a few collinear orders from r²SCAN's search", "program": "our DFT code", "qualified_as": {"magnetic order": "its energy against the other sort of order wasn't established"}, "values": {"magnetic order": "antiferromagnetic"}, "volume_above_measured_percent": -0.4, "vCPU_hours": 24, "longest_run": "Our DFT code, r²SCANh relaxation (20 atoms, 64 k-points, spin-polarised, 6 steps): 22 min on 16 vCPUs (AMD EPYC)"}]}, "without_a_value": [{"methods": ["r²SCAN-L in VASP"], "why": "Our set-up doesn't run it."}, {"methods": ["OFR2 in VASP"], "why": "Our set-up doesn't run it."}]}